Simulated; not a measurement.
{"formula": "Mo", "space_group": "Im-3m", "property": "stiffness", "units": {"bulk modulus": "GPa", "isotropic shear modulus": "GPa", "isotropic Young's modulus": "GPa", "elastic constant C₁₁": "GPa", "elastic constant C₁₂": "GPa", "elastic constant C₄₄": "GPa", "hardness": "GPa"}, "notes": ["Crystals usually soften as they warm, so a modulus that is measured at room temperature tends to lie below the true one at 0 K.", "A hardness depends on the load, and on the sample's defects and grain size.", "The starting structure is a measured one from the Crystallography Open Database, with 1 atom in the primitive cell.", "A method without structure_from relaxed the crystal itself. Its time sums all of its runs on this crystal, with any search of magnetic orders. A method with structure_from starts from that ground state, whose runs its time leaves out, and so does one with relaxed_again_from, which then relaxes the crystal by its own method. Runs on elements and free atoms, which many crystals share, are mostly left out too. Machines differ, so like runs' times can differ severalfold. K-points are counted before symmetry."], "caution": "Some of these results are doubtful; see the notes after them.", "measured": [{"quantity": "bulk modulus", "value": 259, "conditions": "at room temperature, from ultrasonic speeds of sound, on a polycrystal", "source": "Li et al., Annual Report for DoE/NNSA Grant DEFG5206NA2621, 2008"}, {"quantity": "isotropic shear modulus", "value": 126.9, "conditions": "at room temperature, from ultrasonic speeds of sound, on a polycrystal", "source": "Li et al., Annual Report for DoE/NNSA Grant DEFG5206NA2621, 2008"}, {"quantity": "isotropic Young's modulus", "value": 332, "conditions": "at room temperature, by nanoindentation, on grains of a polycrystal", "source": "Winkens et al., Communications Materials, 2023"}, {"quantity": "elastic constant C₁₁", "value": 462, "conditions": "at room temperature, on a single crystal", "source": "quoted by Yousefpour and Bhattacharya, arXiv:2612.09144, 2026"}, {"quantity": "elastic constant C₁₂", "value": 158, "conditions": "at room temperature, on a single crystal", "source": "quoted by Yousefpour and Bhattacharya, arXiv:2612.09144, 2026"}, {"quantity": "elastic constant C₄₄", "value": 109, "conditions": "at room temperature, on a single crystal", "source": "quoted by Yousefpour and Bhattacharya, arXiv:2612.09144, 2026"}, {"quantity": "hardness", "value": 1.8, "conditions": "a Vickers hardness, under 98 N, at room temperature, by indentation, on a coarse-grained polycrystal", "source": "Winkens, thesis, 2024"}], "calculated": {"learned potentials": [{"method": "PET-MAD, Reuss's bound at 300 K, on a structure that the potential relaxed and DFT didn't", "program": "the learned potential PET-MAD", "relaxed_again_from": "r²SCAN", "calculation": "quasi-harmonic phonons in a learned potential", "values": {"bulk modulus": 176}, "details": {"bulk modulus": "and 175.4 at 0 K without vibrations"}, "minus_measured": {"bulk modulus": -83}, "vCPU_hours": 0.043, "longest_run": "The learned potential PET-MAD, relaxation, and quasi-harmonic phonons in supercells (1-atom unit cell): 26 s on 4 vCPUs (Intel Xeon)"}, {"method": "PET-OMAD, Reuss's bound at 300 K, on a structure that the potential relaxed and DFT didn't", "program": "the learned potential PET-OMAD", "relaxed_again_from": "r²SCAN", "calculation": "quasi-harmonic phonons in a learned potential", "values": {"bulk modulus": 255}, "details": {"bulk modulus": "and 259.5 at 0 K without vibrations"}, "minus_measured": {"bulk modulus": -4}, "vCPU_hours": 0.031, "longest_run": "The learned potential PET-OMAD, relaxation, and quasi-harmonic phonons in supercells (1-atom unit cell): 19 s on 4 vCPUs (Intel Xeon)"}, {"method": "PET-OMat, Reuss's bound at 300 K, on a structure that the potential relaxed and DFT didn't", "program": "the learned potential PET-OMat", "relaxed_again_from": "r²SCAN", "calculation": "quasi-harmonic phonons in a learned potential", "values": {"bulk modulus": 241}, "details": {"bulk modulus": "and 247.6 at 0 K without vibrations"}, "minus_measured": {"bulk modulus": -18}, "vCPU_hours": 0.03, "longest_run": "The learned potential PET-OMat, relaxation, and quasi-harmonic phonons in supercells (1-atom unit cell): 19 s on 4 vCPUs (Intel Xeon)"}], "the local density approximation": [{"method": "LDA", "program": "our DFT code", "structure_from": "LDA", "calculation": "small strains", "values": {"bulk modulus": 295, "isotropic shear modulus": 129, "isotropic Young's modulus": 338, "elastic constant C₁₁": 518, "elastic constant C₁₂": 183, "elastic constant C₄₄": 108}, "minus_measured": {"bulk modulus": 36, "isotropic shear modulus": 2, "isotropic Young's modulus": 6, "elastic constant C₁₁": 56, "elastic constant C₁₂": 25, "elastic constant C₄₄": -1}, "vCPU_hours": 0.027, "longest_run": "Our DFT code, LDA relaxation in a fixed cell for the elastic constants (1 atom, 30×30×30 k-mesh, 1 step): 18 s on 4 vCPUs (Intel Xeon)"}], "GGAs": [{"method": "AM05", "program": "VASP 6.6.1", "structure_from": "AM05", "calculation": "small strains", "values": {"bulk modulus": 284, "isotropic shear modulus": 129, "isotropic Young's modulus": 336, "elastic constant C₁₁": 504, "elastic constant C₁₂": 174, "elastic constant C₄₄": 109}, "minus_measured": {"bulk modulus": 25, "isotropic shear modulus": 2, "isotropic Young's modulus": 4, "elastic constant C₁₁": 42, "elastic constant C₁₂": 16, "elastic constant C₄₄": 0}}, {"method": "BLYP", "program": "our DFT code", "structure_from": "BLYP", "calculation": "small strains", "values": {"bulk modulus": 236, "isotropic shear modulus": 100, "isotropic Young's modulus": 264, "elastic constant C₁₁": 416, "elastic constant C₁₂": 146, "elastic constant C₄₄": 82.1}, "minus_measured": {"bulk modulus": -23, "isotropic shear modulus": -27, "isotropic Young's modulus": -68, "elastic constant C₁₁": -46, "elastic constant C₁₂": -12, "elastic constant C₄₄": -26.9}, "vCPU_hours": 0.014, "longest_run": "Our DFT code, BLYP relaxation in a fixed cell for the elastic constants (1 atom, 29×29×29 k-mesh, 1 step): 7 s on 4 vCPUs (AMD EPYC)"}, {"method": "PBE", "program": "our DFT code", "structure_from": "PBE", "calculation": "small strains", "values": {"bulk modulus": 262, "isotropic shear modulus": 119, "isotropic Young's modulus": 310, "elastic constant C₁₁": 465, "elastic constant C₁₂": 160, "elastic constant C₄₄": 101}, "minus_measured": {"bulk modulus": 3, "isotropic shear modulus": -8, "isotropic Young's modulus": -22, "elastic constant C₁₁": 3, "elastic constant C₁₂": 2, "elastic constant C₄₄": -8}, "vCPU_hours": 0.027, "longest_run": "Our DFT code, PBE relaxation in a fixed cell for the elastic constants (1 atom, 30×30×30 k-mesh, 1 step): 18 s on 4 vCPUs (Intel Xeon)"}, {"method": "PBEsol", "program": "our DFT code", "structure_from": "PBEsol", "calculation": "small strains", "values": {"bulk modulus": 282, "isotropic shear modulus": 127, "isotropic Young's modulus": 331, "elastic constant C₁₁": 500, "elastic constant C₁₂": 173, "elastic constant C₄₄": 107}, "minus_measured": {"bulk modulus": 23, "isotropic shear modulus": 0, "isotropic Young's modulus": -1, "elastic constant C₁₁": 38, "elastic constant C₁₂": 15, "elastic constant C₄₄": -2}, "vCPU_hours": 0.024, "longest_run": "Our DFT code, PBEsol relaxation in a fixed cell for the elastic constants (1 atom, 30×30×30 k-mesh, 1 step): 16 s on 4 vCPUs (Intel Xeon)"}, {"method": "PBEsol, Reuss's bound at 300 K, on the crystal relaxed again in that", "program": "Our DFT code; the learned potential PET-OMAD; the learned potential PET-MAD; the learned potential PET-OMat", "relaxed_again_from": "r²SCAN", "calculation": "quasi-harmonic phonons", "notes": ["Learned potentials only chose its wavevectors and screened its stability."], "values": {"bulk modulus": 274}, "details": {"bulk modulus": "and 279.2 at 0 K without vibrations"}, "minus_measured": {"bulk modulus": 15}, "vCPU_hours": 0.24, "longest_run": "Our DFT code, PBEsol single point (6 atoms, 312 k-points): 17 s on 4 vCPUs (Intel Xeon)"}, {"method": "revPBE", "program": "our DFT code", "structure_from": "revPBE", "calculation": "small strains", "values": {"bulk modulus": 254, "isotropic shear modulus": 116, "isotropic Young's modulus": 303, "elastic constant C₁₁": 453, "elastic constant C₁₂": 154, "elastic constant C₄₄": 98.6}, "minus_measured": {"bulk modulus": -5, "isotropic shear modulus": -11, "isotropic Young's modulus": -29, "elastic constant C₁₁": -9, "elastic constant C₁₂": -4, "elastic constant C₄₄": -10.4}, "vCPU_hours": 0.014, "longest_run": "Our DFT code, revPBE relaxation in a fixed cell for the elastic constants (1 atom, 30×30×30 k-mesh, 1 step): 7 s on 4 vCPUs (AMD EPYC)"}, {"method": "RPBE", "program": "our DFT code", "structure_from": "RPBE", "calculation": "small strains", "values": {"bulk modulus": 251, "isotropic shear modulus": 116, "isotropic Young's modulus": 300, "elastic constant C₁₁": 448, "elastic constant C₁₂": 152, "elastic constant C₄₄": 97.9}, "minus_measured": {"bulk modulus": -8, "isotropic shear modulus": -11, "isotropic Young's modulus": -32, "elastic constant C₁₁": -14, "elastic constant C₁₂": -6, "elastic constant C₄₄": -11.1}, "vCPU_hours": 0.014, "longest_run": "Our DFT code, RPBE relaxation in a fixed cell for the elastic constants (1 atom, 30×30×30 k-mesh, 1 step): 7 s on 4 vCPUs (AMD EPYC)"}], "GGAs with dispersion forces": [{"method": "BEEF-vdW", "program": "VASP 6.6.1", "structure_from": "BEEF-vdW", "calculation": "small strains", "values": {"bulk modulus": 257, "isotropic shear modulus": 119, "isotropic Young's modulus": 310, "elastic constant C₁₁": 456, "elastic constant C₁₂": 157, "elastic constant C₄₄": 103}, "minus_measured": {"bulk modulus": -2, "isotropic shear modulus": -8, "isotropic Young's modulus": -22, "elastic constant C₁₁": -6, "elastic constant C₁₂": -1, "elastic constant C₄₄": -6}}, {"method": "optB86b-vdW", "program": "VASP 6.6.1", "structure_from": "optB86b-vdW", "calculation": "small strains", "values": {"bulk modulus": 270, "isotropic shear modulus": 122, "isotropic Young's modulus": 318, "elastic constant C₁₁": 476, "elastic constant C₁₂": 168, "elastic constant C₄₄": 104}, "minus_measured": {"bulk modulus": 11, "isotropic shear modulus": -5, "isotropic Young's modulus": -14, "elastic constant C₁₁": 14, "elastic constant C₁₂": 10, "elastic constant C₄₄": -5}}, {"method": "optB88-vdW", "program": "VASP 6.6.1", "structure_from": "optB88-vdW", "calculation": "small strains", "values": {"bulk modulus": 263, "isotropic shear modulus": 115, "isotropic Young's modulus": 301, "elastic constant C₁₁": 461, "elastic constant C₁₂": 164, "elastic constant C₄₄": 97.2}, "minus_measured": {"bulk modulus": 4, "isotropic shear modulus": -12, "isotropic Young's modulus": -31, "elastic constant C₁₁": -1, "elastic constant C₁₂": 6, "elastic constant C₄₄": -11.8}}, {"method": "PBE+D3", "program": "our DFT code", "structure_from": "PBE+D3", "calculation": "small strains", "values": {"bulk modulus": 279, "isotropic shear modulus": 130, "isotropic Young's modulus": 337, "elastic constant C₁₁": 496, "elastic constant C₁₂": 170, "elastic constant C₄₄": 111}, "minus_measured": {"bulk modulus": 20, "isotropic shear modulus": 3, "isotropic Young's modulus": 5, "elastic constant C₁₁": 34, "elastic constant C₁₂": 12, "elastic constant C₄₄": 2}, "vCPU_hours": 0.013, "longest_run": "Our DFT code, PBE+D3 relaxation in a fixed cell for the elastic constants (1 atom, 30×30×30 k-mesh, 1 step): 6 s on 4 vCPUs (AMD EPYC)"}, {"method": "rev-vdW-DF2", "program": "VASP 6.6.1", "structure_from": "rev-vdW-DF2", "calculation": "small strains", "values": {"bulk modulus": 270, "isotropic shear modulus": 122, "isotropic Young's modulus": 318, "elastic constant C₁₁": 477, "elastic constant C₁₂": 166, "elastic constant C₄₄": 104}, "minus_measured": {"bulk modulus": 11, "isotropic shear modulus": -5, "isotropic Young's modulus": -14, "elastic constant C₁₁": 15, "elastic constant C₁₂": 8, "elastic constant C₄₄": -5}}, {"method": "revPBE+D3", "program": "our DFT code", "structure_from": "revPBE+D3", "calculation": "small strains", "values": {"bulk modulus": 286, "isotropic shear modulus": 137, "isotropic Young's modulus": 355, "elastic constant C₁₁": 511, "elastic constant C₁₂": 174, "elastic constant C₄₄": 119}, "minus_measured": {"bulk modulus": 27, "isotropic shear modulus": 10, "isotropic Young's modulus": 23, "elastic constant C₁₁": 49, "elastic constant C₁₂": 16, "elastic constant C₄₄": 10}, "vCPU_hours": 0.013, "longest_run": "Our DFT code, revPBE+D3 relaxation in a fixed cell for the elastic constants (1 atom, 30×30×30 k-mesh, 1 step): 6 s on 4 vCPUs (AMD EPYC)"}, {"method": "rVV10", "program": "VASP 6.6.1", "structure_from": "rVV10", "calculation": "small strains", "values": {"bulk modulus": 253, "isotropic shear modulus": 119, "isotropic Young's modulus": 308, "elastic constant C₁₁": 448, "elastic constant C₁₂": 156, "elastic constant C₄₄": 104}, "minus_measured": {"bulk modulus": -6, "isotropic shear modulus": -8, "isotropic Young's modulus": -24, "elastic constant C₁₁": -14, "elastic constant C₁₂": -2, "elastic constant C₄₄": -5}}, {"method": "vdW-DF-cx", "program": "VASP 6.6.1", "structure_from": "vdW-DF-cx", "calculation": "small strains", "values": {"bulk modulus": 279, "isotropic shear modulus": 125, "isotropic Young's modulus": 326, "elastic constant C₁₁": 490, "elastic constant C₁₂": 174, "elastic constant C₄₄": 107}, "minus_measured": {"bulk modulus": 20, "isotropic shear modulus": -2, "isotropic Young's modulus": -6, "elastic constant C₁₁": 28, "elastic constant C₁₂": 16, "elastic constant C₄₄": -2}}, {"method": "vdW-DF2", "program": "VASP 6.6.1", "structure_from": "vdW-DF2", "calculation": "small strains", "values": {"bulk modulus": 226, "isotropic shear modulus": 104, "isotropic Young's modulus": 269, "elastic constant C₁₁": 400, "elastic constant C₁₂": 139, "elastic constant C₄₄": 88.5}, "minus_measured": {"bulk modulus": -33, "isotropic shear modulus": -23, "isotropic Young's modulus": -63, "elastic constant C₁₁": -62, "elastic constant C₁₂": -19, "elastic constant C₄₄": -20.5}}, {"method": "vdW-DF3-opt2", "program": "VASP 6.6.1", "structure_from": "vdW-DF3-opt2", "calculation": "small strains", "values": {"bulk modulus": 273, "isotropic shear modulus": 122, "isotropic Young's modulus": 319, "elastic constant C₁₁": 481, "elastic constant C₁₂": 169, "elastic constant C₄₄": 104}, "minus_measured": {"bulk modulus": 14, "isotropic shear modulus": -5, "isotropic Young's modulus": -13, "elastic constant C₁₁": 19, "elastic constant C₁₂": 11, "elastic constant C₄₄": -5}}], "meta-GGAs": [{"method": "LAK", "program": "VASP 6.6.1", "structure_from": "LAK", "calculation": "small strains", "values": {"bulk modulus": 249, "isotropic shear modulus": 119, "isotropic Young's modulus": 307, "elastic constant C₁₁": 459, "elastic constant C₁₂": 144, "elastic constant C₄₄": 98.2}, "minus_measured": {"bulk modulus": -10, "isotropic shear modulus": -8, "isotropic Young's modulus": -25, "elastic constant C₁₁": -3, "elastic constant C₁₂": -14, "elastic constant C₄₄": -10.8}}, {"method": "MS2", "program": "VASP 6.6.1", "structure_from": "MS2", "calculation": "small strains", "values": {"bulk modulus": 279, "isotropic shear modulus": 132, "isotropic Young's modulus": 341, "elastic constant C₁₁": 501, "elastic constant C₁₂": 169, "elastic constant C₄₄": 112}, "minus_measured": {"bulk modulus": 20, "isotropic shear modulus": 5, "isotropic Young's modulus": 9, "elastic constant C₁₁": 39, "elastic constant C₁₂": 11, "elastic constant C₄₄": 3}}, {"method": "OFR2", "program": "VASP 6.6.1", "structure_from": "OFR2", "calculation": "small strains", "values": {"bulk modulus": 278, "isotropic shear modulus": 125, "isotropic Young's modulus": 326, "elastic constant C₁₁": 491, "elastic constant C₁₂": 172, "elastic constant C₄₄": 106}, "minus_measured": {"bulk modulus": 19, "isotropic shear modulus": -2, "isotropic Young's modulus": -6, "elastic constant C₁₁": 29, "elastic constant C₁₂": 14, "elastic constant C₄₄": -3}}, {"method": "revTPSS", "program": "VASP 6.6.1", "structure_from": "revTPSS", "calculation": "small strains", "values": {"bulk modulus": 282, "isotropic shear modulus": 132, "isotropic Young's modulus": 342, "elastic constant C₁₁": 499, "elastic constant C₁₂": 173, "elastic constant C₄₄": 114}, "minus_measured": {"bulk modulus": 23, "isotropic shear modulus": 5, "isotropic Young's modulus": 10, "elastic constant C₁₁": 37, "elastic constant C₁₂": 15, "elastic constant C₄₄": 5}}, {"method": "r²SCAN", "program": "our DFT code", "structure_from": "r²SCAN", "calculation": "small strains", "values": {"bulk modulus": 274, "isotropic shear modulus": 127, "isotropic Young's modulus": 330, "elastic constant C₁₁": 495, "elastic constant C₁₂": 163, "elastic constant C₄₄": 106}, "minus_measured": {"bulk modulus": 15, "isotropic shear modulus": 0, "isotropic Young's modulus": -2, "elastic constant C₁₁": 33, "elastic constant C₁₂": 5, "elastic constant C₄₄": -3}, "vCPU_hours": 0.076, "longest_run": "Our DFT code, r²SCAN relaxation in a fixed cell for the elastic constants (1 atom, 30×30×30 k-mesh, 1 step): 48 s on 4 vCPUs (AMD EPYC 7R43)"}, {"method": "r²SCAN", "program": "VASP 6.6.1", "structure_from": "r²SCAN", "calculation": "small strains", "values": {"bulk modulus": 274, "isotropic shear modulus": 126, "isotropic Young's modulus": 327, "elastic constant C₁₁": 491, "elastic constant C₁₂": 165, "elastic constant C₄₄": 105}, "minus_measured": {"bulk modulus": 15, "isotropic shear modulus": -1, "isotropic Young's modulus": -5, "elastic constant C₁₁": 29, "elastic constant C₁₂": 7, "elastic constant C₄₄": -4}}, {"method": "r²SCAN+D3", "program": "our DFT code", "structure_from": "r²SCAN+D3", "calculation": "small strains", "values": {"bulk modulus": 282, "isotropic shear modulus": 132, "isotropic Young's modulus": 342, "elastic constant C₁₁": 509, "elastic constant C₁₂": 168, "elastic constant C₄₄": 111}, "minus_measured": {"bulk modulus": 23, "isotropic shear modulus": 5, "isotropic Young's modulus": 10, "elastic constant C₁₁": 47, "elastic constant C₁₂": 10, "elastic constant C₄₄": 2}, "vCPU_hours": 0.071, "longest_run": "Our DFT code, r²SCAN+D3 relaxation in a fixed cell for the elastic constants (1 atom, 30×30×30 k-mesh, 1 step): 11 s on 16 vCPUs (AMD EPYC)"}, {"method": "r²SCAN+D4", "program": "our DFT code", "structure_from": "r²SCAN+D4", "calculation": "small strains", "values": {"bulk modulus": 278, "isotropic shear modulus": 129, "isotropic Young's modulus": 336, "elastic constant C₁₁": 503, "elastic constant C₁₂": 166, "elastic constant C₄₄": 108}, "minus_measured": {"bulk modulus": 19, "isotropic shear modulus": 2, "isotropic Young's modulus": 4, "elastic constant C₁₁": 41, "elastic constant C₁₂": 8, "elastic constant C₄₄": -1}, "vCPU_hours": 0.1, "longest_run": "Our DFT code, r²SCAN+D4 relaxation in a fixed cell for the elastic constants (1 atom, 30×30×30 k-mesh, 1 step): 12 s on 16 vCPUs (AMD EPYC)"}, {"method": "r²SCAN+rVV10", "program": "our DFT code", "structure_from": "r²SCAN+rVV10", "calculation": "small strains", "values": {"bulk modulus": 279, "isotropic shear modulus": 130, "isotropic Young's modulus": 338, "elastic constant C₁₁": 505, "elastic constant C₁₂": 167, "elastic constant C₄₄": 109}, "minus_measured": {"bulk modulus": 20, "isotropic shear modulus": 3, "isotropic Young's modulus": 6, "elastic constant C₁₁": 43, "elastic constant C₁₂": 9, "elastic constant C₄₄": 0}, "vCPU_hours": 0.084, "longest_run": "Our DFT code, r²SCAN+rVV10 relaxation in a fixed cell for the elastic constants (1 atom, 30×30×30 k-mesh, 1 step): 10 s on 16 vCPUs (Intel Xeon)"}, {"method": "r²SCAN, Reuss's bound at 300 K", "program": "Our DFT code; the learned potential PET-OMAD; the learned potential PET-MAD; the learned potential PET-OMat", "structure_from": "r²SCAN", "calculation": "quasi-harmonic phonons", "notes": ["Learned potentials only chose its wavevectors and screened its stability."], "values": {"bulk modulus": 267}, "details": {"bulk modulus": "and 271.6 at 0 K without vibrations"}, "minus_measured": {"bulk modulus": 8}, "vCPU_hours": 0.73, "longest_run": "Our DFT code, r²SCAN single point (6 atoms, 336 k-points): 48 s on 4 vCPUs (AMD EPYC)"}, {"method": "SCAN", "program": "VASP 6.6.1", "structure_from": "SCAN", "calculation": "small strains", "values": {"bulk modulus": 278, "isotropic shear modulus": 129, "isotropic Young's modulus": 335, "elastic constant C₁₁": 504, "elastic constant C₁₂": 166, "elastic constant C₄₄": 107}, "minus_measured": {"bulk modulus": 19, "isotropic shear modulus": 2, "isotropic Young's modulus": 3, "elastic constant C₁₁": 42, "elastic constant C₁₂": 8, "elastic constant C₄₄": -2}}], "hybrid functionals": [{"method": "B3LYP", "program": "our DFT code", "structure_from": "B3LYP", "calculation": "small strains in a hybrid", "notes": ["Our DFT code strained the relaxed crystal in B3LYP. Its stresses are corrected for a coarse k-mesh by runs of r²SCAN.", "With unscreened exchange a metal's shear constants may be further off."], "caution": "Some of these results are doubtful; see the notes after them.", "values": {"bulk modulus": 265, "isotropic shear modulus": 118, "isotropic Young's modulus": 309, "elastic constant C₁₁": 481, "elastic constant C₁₂": 157, "elastic constant C₄₄": 95.6}, "minus_measured": {"bulk modulus": 6, "isotropic shear modulus": -9, "isotropic Young's modulus": -23, "elastic constant C₁₁": 19, "elastic constant C₁₂": -1, "elastic constant C₄₄": -13.4}, "vCPU_hours": 1.5, "longest_run": "Our DFT code, B3LYP single point for the elastic constants (1 atom, 16×16×16 k-mesh): 2.5 min on 16 vCPUs (Intel Xeon)", "notes_on_the_results": {"notes": ["With 4,096 k-points on the coarse mesh in place of 2,744, the bulk and shear moduli are 261 and 126 GPa, and single strains' stiffnesses move by up to 7%."]}}, {"method": "HSE06", "program": "our DFT code", "structure_from": "HSE06", "calculation": "small strains in HSE06", "notes": ["Our DFT code strained the relaxed crystal in HSE06. Its stresses are corrected for a coarse k-mesh by runs of r²SCAN."], "caution": "Some of these results are doubtful; see the notes after them.", "values": {"bulk modulus": 291, "isotropic shear modulus": 146, "isotropic Young's modulus": 374, "elastic constant C₁₁": 541, "elastic constant C₁₂": 166, "elastic constant C₄₄": 123}, "minus_measured": {"bulk modulus": 32, "isotropic shear modulus": 19, "isotropic Young's modulus": 42, "elastic constant C₁₁": 79, "elastic constant C₁₂": 8, "elastic constant C₄₄": 14}, "vCPU_hours": 1.1, "longest_run": "Our DFT code, HSE06 single point for the elastic constants (1 atom, 16×16×16 k-mesh): 61 s on 16 vCPUs (AMD EPYC)", "notes_on_the_results": {"notes": ["With 4,096 k-points on the coarse mesh in place of 2,744, the bulk and shear moduli are 289 and 141 GPa, and single strains' stiffnesses move by up to 6%."]}}, {"method": "HSE06+D3", "program": "our DFT code", "structure_from": "HSE06+D3", "calculation": "small strains in HSE06", "notes": ["Our DFT code strained the relaxed crystal in HSE06+D3. Its stresses are corrected for a coarse k-mesh by runs of r²SCAN+rVV10."], "caution": "Some of these results are doubtful; see the notes after them.", "values": {"bulk modulus": 313, "isotropic shear modulus": 160, "isotropic Young's modulus": 410, "elastic constant C₁₁": 588, "elastic constant C₁₂": 176, "elastic constant C₄₄": 135}, "minus_measured": {"bulk modulus": 54, "isotropic shear modulus": 33, "isotropic Young's modulus": 78, "elastic constant C₁₁": 126, "elastic constant C₁₂": 18, "elastic constant C₄₄": 26}, "vCPU_hours": 2.0, "longest_run": "Our DFT code, HSE06+D3 single point for the elastic constants (1 atom, 17×17×17 k-mesh): 2.7 min on 16 vCPUs (AMD EPYC)", "notes_on_the_results": {"notes": ["With 4,913 k-points on the coarse mesh in place of 3,375, the bulk and shear moduli are 314 and 161 GPa, and single strains' stiffnesses move by up to 2%."]}}, {"method": "HSEsol", "program": "our DFT code", "structure_from": "HSEsol", "calculation": "small strains in a hybrid", "notes": ["Our DFT code strained the relaxed crystal in HSEsol. Its stresses are corrected for a coarse k-mesh by runs of r²SCAN."], "caution": "Some of these results are doubtful; see the notes after them.", "values": {"bulk modulus": 303, "isotropic shear modulus": 148, "isotropic Young's modulus": 382, "elastic constant C₁₁": 564, "elastic constant C₁₂": 172, "elastic constant C₄₄": 122}, "minus_measured": {"bulk modulus": 44, "isotropic shear modulus": 21, "isotropic Young's modulus": 50, "elastic constant C₁₁": 102, "elastic constant C₁₂": 14, "elastic constant C₄₄": 13}, "vCPU_hours": 2.3, "longest_run": "Our DFT code, HSEsol single point for the elastic constants (1 atom, 17×17×17 k-mesh): 2.3 min on 16 vCPUs (Intel Xeon)", "notes_on_the_results": {"notes": ["With 4,913 k-points on the coarse mesh in place of 3,375, the bulk and shear moduli are 304 and 151 GPa, and single strains' stiffnesses move by up to 4%."]}}, {"method": "r²SCANh", "program": "our DFT code", "structure_from": "r²SCANh", "calculation": "small strains in a hybrid", "notes": ["Our DFT code strained the relaxed crystal in r²SCANh. Its stresses are corrected for a coarse k-mesh by runs of r²SCAN.", "With unscreened exchange a metal's shear constants may be further off."], "caution": "Some of these results are doubtful; see the notes after them.", "values": {"bulk modulus": 285, "isotropic shear modulus": 138, "isotropic Young's modulus": 357, "elastic constant C₁₁": 520, "elastic constant C₁₂": 167, "elastic constant C₄₄": 117}, "minus_measured": {"bulk modulus": 26, "isotropic shear modulus": 11, "isotropic Young's modulus": 25, "elastic constant C₁₁": 58, "elastic constant C₁₂": 9, "elastic constant C₄₄": 8}, "vCPU_hours": 1.8, "longest_run": "Our DFT code, r²SCANh relaxation in a fixed cell for the elastic constants (1 atom, 14×14×14 k-mesh, 1 step): 2.1 min on 16 vCPUs (AMD EPYC)", "notes_on_the_results": {"notes": ["With 4,096 k-points on the coarse mesh in place of 2,744, the bulk and shear moduli are 281 and 137 GPa, and single strains' stiffnesses move by up to 4%."]}}], "the RPA": [{"method": "RPA", "program": "VASP 6.6.1; our DFT code", "structure_from": "r²SCAN", "calculation": "the RPA on the bulk modulus", "uncertainty_of_the_calculation": {"bulk modulus": 13}, "values": {"bulk modulus": 265}, "minus_measured": {"bulk modulus": 6}}]}, "without_a_value": [{"methods": ["AFQMC on the volume, on r²SCAN in our DFT code"], "why": "Our set-up doesn't run it: As it's set up here, AFQMC walks closed shells at one k-point, so it takes only an insulator without moments, and this crystal isn't one."}, {"methods": ["small strains, on PBE+U in our DFT code"], "why": "Our set-up doesn't run it: It has no ground state to start from. PBE+U's Hubbard U and elements' energies were fitted to oxides, and don't hold in an alloy."}, {"methods": ["small strains in a hybrid, on PBE0 in our DFT code"], "why": "It ran, and gave no value of this that we count. Its report says: There are no reliable elastic constants in PBE0. A strained cell lies 2.1 meV per atom lower than it would if its stress were linear in the strain, so the stresses give no reliable elastic constants. That can happen where a strain lets an open shell's orbitals or spins settle into another state, or where the crystal is near an instability."}], "notes_on_the_results": {"notes_on_several_methods": [{"methods": ["B3LYP", "HSE06", "HSE06+D3", "HSEsol", "r²SCAN0", "r²SCANh"], "note": "r²SCAN has next to no gap there, so that correction is rough."}]}}